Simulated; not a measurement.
{"formula": "PbAlO(BO3)", "space_group": "Pnma", "property": "cell", "units": {"volume": "Å³ per atom", "a": "Å", "b": "Å", "c": "Å"}, "notes": ["The measured volume is a single paper's, mostly at room temperature, and other papers' can differ from it by 1 or 2%.", "A calculated cell leaves out zero-point and thermal expansion, unless its method names them.", "The starting structure is a measured one from the Crystallography Open Database, with 28 atoms in the primitive cell.", "A method without structure_from relaxed the crystal itself. Its time sums all of its runs on this crystal, with any search of magnetic orders. A method with structure_from starts from that ground state, whose runs its time leaves out, and so does one with relaxed_again_from, which then relaxes the crystal by its own method. Runs on elements and free atoms, which many crystals share, are mostly left out too. Machines differ, so like runs' times can differ severalfold. K-points are counted before symmetry."], "measured": [{"quantity": "volume", "value": 11.33, "conditions": "at an unlisted temperature", "source": "Park et al., Solid State Sciences 5, 565, 2003; COD 1533961"}, {"quantity": "a", "value": 6.921, "conditions": "at an unlisted temperature", "source": "Park et al., Solid State Sciences 5, 565, 2003; COD 1533961"}, {"quantity": "b", "value": 5.713, "conditions": "at an unlisted temperature", "source": "Park et al., Solid State Sciences 5, 565, 2003; COD 1533961"}, {"quantity": "c", "value": 8.021, "conditions": "at an unlisted temperature", "source": "Park et al., Solid State Sciences 5, 565, 2003; COD 1533961"}], "calculated": {"the local density approximation": [{"method": "LDA", "program": "our DFT code", "values": {"volume": 11.1, "a": 6.804, "b": 5.693, "c": 8.025}, "minus_measured": {"volume": -0.23, "a": -0.117, "b": -0.02, "c": 0.004}, "volume_above_measured_percent": -2.0, "vCPU_hours": 0.17, "longest_run": "Our DFT code, LDA relaxation (28 atoms, 36 k-points, 8 steps): 33 s on 4 vCPUs (AMD EPYC)"}], "GGAs": [{"method": "AM05", "program": "VASP 6.6.1", "values": {"volume": 11.75, "a": 7.103, "b": 5.774, "c": 8.022}, "minus_measured": {"volume": 0.42, "a": 0.182, "b": 0.061, "c": 0.001}, "volume_above_measured_percent": 3.7}, {"method": "BLYP", "program": "our DFT code", "values": {"volume": 12.56, "a": 7.317, "b": 5.884, "c": 8.166}, "minus_measured": {"volume": 1.23, "a": 0.396, "b": 0.171, "c": 0.145}, "volume_above_measured_percent": 10.8, "vCPU_hours": 0.14, "longest_run": "Our DFT code, BLYP relaxation (28 atoms, 36 k-points, 8 steps): 33 s on 4 vCPUs (AMD EPYC)"}, {"method": "PBE", "program": "our DFT code", "values": {"volume": 12.09, "a": 7.161, "b": 5.824, "c": 8.115}, "minus_measured": {"volume": 0.76, "a": 0.24, "b": 0.111, "c": 0.094}, "volume_above_measured_percent": 6.7, "vCPU_hours": 0.12, "longest_run": "Our DFT code, PBE relaxation (28 atoms, 36 k-points, 8 steps): 32 s on 4 vCPUs (AMD EPYC)"}, {"method": "PBEsol", "program": "our DFT code", "values": {"volume": 11.55, "a": 6.96, "b": 5.757, "c": 8.069}, "minus_measured": {"volume": 0.22, "a": 0.039, "b": 0.044, "c": 0.048}, "volume_above_measured_percent": 1.9, "vCPU_hours": 0.17, "longest_run": "Our DFT code, PBEsol relaxation (28 atoms, 36 k-points, 6 steps): 29 s on 4 vCPUs (AMD EPYC)"}, {"method": "revPBE", "program": "our DFT code", "values": {"volume": 12.5, "a": 7.332, "b": 5.868, "c": 8.134}, "minus_measured": {"volume": 1.17, "a": 0.411, "b": 0.155, "c": 0.113}, "volume_above_measured_percent": 10.3, "vCPU_hours": 0.15, "longest_run": "Our DFT code, revPBE relaxation (28 atoms, 36 k-points, 8 steps): 35 s on 4 vCPUs (AMD EPYC)"}, {"method": "RPBE", "program": "our DFT code", "values": {"volume": 12.63, "a": 7.375, "b": 5.883, "c": 8.15}, "minus_measured": {"volume": 1.3, "a": 0.454, "b": 0.17, "c": 0.129}, "volume_above_measured_percent": 11.5, "vCPU_hours": 0.15, "longest_run": "Our DFT code, RPBE relaxation (28 atoms, 36 k-points, 9 steps): 34 s on 4 vCPUs (AMD EPYC)"}, {"method": "PBEsol, at 300 K with vibrations, on the crystal relaxed again in that", "program": "Our DFT code; the learned potential PET-OMAD; the learned potential PET-MAD; the learned potential PET-OMat", "relaxed_again_from": "r²SCAN", "calculation": "quasi-harmonic phonons", "notes": ["Learned potentials only chose its wavevectors and screened its stability."], "caution": "Some of these results are doubtful; see the notes after them.", "values": {"volume": 11.66}, "details": {"volume": "and 11.55 without them"}, "minus_measured": {"volume": 0.33}, "vCPU_hours": 11, "longest_run": "Our DFT code, PBEsol single point (56 atoms, 24 k-points): 42 s on 16 vCPUs (Intel Xeon)", "notes_on_the_results": {"notes": ["In DFT the crystal is stable at the wavevectors that were calculated, near the volume that zero-point motion gives it. It is stable throughout the zone in the learned potential PET-OMAD, on a structure that the potential relaxed and DFT didn't. But in the learned potentials PET-MAD and PET-OMat, which relax the structure in place of DFT, the crystal has imaginary modes of 49i and 45i cm⁻¹ at rest or under a slight strain."]}}], "GGAs with dispersion forces": [{"method": "BEEF-vdW", "program": "VASP 6.6.1", "values": {"volume": 12.07, "a": 7.037, "b": 5.833, "c": 8.231}, "minus_measured": {"volume": 0.74, "a": 0.116, "b": 0.12, "c": 0.21}, "volume_above_measured_percent": 6.5}, {"method": "optB86b-vdW", "program": "VASP 6.6.1", "values": {"volume": 11.57, "a": 6.836, "b": 5.772, "c": 8.21}, "minus_measured": {"volume": 0.24, "a": -0.085, "b": 0.059, "c": 0.189}, "volume_above_measured_percent": 2.2}, {"method": "optB88-vdW", "program": "VASP 6.6.1", "values": {"volume": 11.66, "a": 6.848, "b": 5.788, "c": 8.237}, "minus_measured": {"volume": 0.33, "a": -0.073, "b": 0.075, "c": 0.216}, "volume_above_measured_percent": 2.9}, {"method": "PBE+D3", "program": "our DFT code", "values": {"volume": 11.62, "a": 6.899, "b": 5.777, "c": 8.163}, "minus_measured": {"volume": 0.29, "a": -0.022, "b": 0.064, "c": 0.142}, "volume_above_measured_percent": 2.6, "vCPU_hours": 0.12, "longest_run": "Our DFT code, PBE+D3 relaxation (28 atoms, 36 k-points, 8 steps): 27 s on 4 vCPUs (AMD EPYC)"}, {"method": "rev-vdW-DF2", "program": "VASP 6.6.1", "values": {"volume": 11.62, "a": 6.858, "b": 5.78, "c": 8.206}, "minus_measured": {"volume": 0.29, "a": -0.063, "b": 0.067, "c": 0.185}, "volume_above_measured_percent": 2.6}, {"method": "revPBE+D3", "program": "our DFT code", "values": {"volume": 11.57, "a": 6.843, "b": 5.774, "c": 8.2}, "minus_measured": {"volume": 0.24, "a": -0.078, "b": 0.061, "c": 0.179}, "volume_above_measured_percent": 2.1, "vCPU_hours": 0.14, "longest_run": "Our DFT code, revPBE+D3 relaxation (28 atoms, 36 k-points, 8 steps): 35 s on 4 vCPUs (AMD EPYC)"}, {"method": "rVV10", "program": "VASP 6.6.1", "values": {"volume": 11.79, "a": 6.825, "b": 5.821, "c": 8.312}, "minus_measured": {"volume": 0.46, "a": -0.096, "b": 0.108, "c": 0.291}, "volume_above_measured_percent": 4.1}, {"method": "vdW-DF-cx", "program": "VASP 6.6.1", "values": {"volume": 11.48, "a": 6.807, "b": 5.761, "c": 8.198}, "minus_measured": {"volume": 0.15, "a": -0.114, "b": 0.048, "c": 0.177}, "volume_above_measured_percent": 1.4}, {"method": "vdW-DF2", "program": "VASP 6.6.1", "values": {"volume": 12.34, "a": 6.997, "b": 5.894, "c": 8.38}, "minus_measured": {"volume": 1.01, "a": 0.076, "b": 0.181, "c": 0.359}, "volume_above_measured_percent": 9.0}, {"method": "vdW-DF3-opt2", "program": "VASP 6.6.1", "values": {"volume": 11.54, "a": 6.833, "b": 5.769, "c": 8.2}, "minus_measured": {"volume": 0.21, "a": -0.088, "b": 0.056, "c": 0.179}, "volume_above_measured_percent": 1.9}], "meta-GGAs": [{"method": "LAK", "program": "VASP 6.6.1", "values": {"volume": 11.81, "a": 7.014, "b": 5.785, "c": 8.151}, "minus_measured": {"volume": 0.48, "a": 0.093, "b": 0.072, "c": 0.13}, "volume_above_measured_percent": 4.3}, {"method": "MS2", "program": "VASP 6.6.1", "values": {"volume": 11.47, "a": 6.979, "b": 5.742, "c": 8.012}, "minus_measured": {"volume": 0.14, "a": 0.058, "b": 0.029, "c": -0.009}, "volume_above_measured_percent": 1.2}, {"method": "revTPSS", "program": "VASP 6.6.1", "values": {"volume": 11.59, "a": 6.932, "b": 5.762, "c": 8.126}, "minus_measured": {"volume": 0.26, "a": 0.011, "b": 0.049, "c": 0.105}, "volume_above_measured_percent": 2.3}, {"method": "r²SCAN", "program": "our DFT code", "values": {"volume": 11.6, "a": 7.026, "b": 5.747, "c": 8.044}, "minus_measured": {"volume": 0.27, "a": 0.105, "b": 0.034, "c": 0.023}, "volume_above_measured_percent": 2.4, "vCPU_hours": 0.14, "longest_run": "Our DFT code, r²SCAN single point (28 atoms, 120 k-points): 23 s on 4 vCPUs (Intel Xeon 6975P-C)"}, {"method": "r²SCAN", "program": "VASP 6.6.1", "values": {"volume": 11.58, "a": 7.013, "b": 5.746, "c": 8.046}, "minus_measured": {"volume": 0.25, "a": 0.092, "b": 0.033, "c": 0.025}, "volume_above_measured_percent": 2.2}, {"method": "r²SCAN+D3", "program": "our DFT code", "values": {"volume": 11.42, "a": 6.935, "b": 5.729, "c": 8.048}, "minus_measured": {"volume": 0.09, "a": 0.014, "b": 0.016, "c": 0.027}, "volume_above_measured_percent": 0.8, "vCPU_hours": 0.29, "longest_run": "Our DFT code, r²SCAN+D3 single point (28 atoms, 36 k-points, spin-polarised): 32 s on 4 vCPUs (AMD EPYC)"}, {"method": "r²SCAN+D4", "program": "our DFT code", "values": {"volume": 11.45, "a": 6.941, "b": 5.733, "c": 8.054}, "minus_measured": {"volume": 0.12, "a": 0.02, "b": 0.02, "c": 0.033}, "volume_above_measured_percent": 1.1, "vCPU_hours": 0.26, "longest_run": "Our DFT code, r²SCAN+D4 single point (28 atoms, 36 k-points, spin-polarised): 34 s on 4 vCPUs (AMD EPYC)"}, {"method": "r²SCAN+rVV10", "program": "our DFT code", "values": {"volume": 11.39, "a": 6.913, "b": 5.727, "c": 8.059}, "minus_measured": {"volume": 0.06, "a": -0.008, "b": 0.014, "c": 0.038}, "volume_above_measured_percent": 0.6, "vCPU_hours": 0.26, "longest_run": "Our DFT code, r²SCAN+rVV10 single point with band energies (28 atoms, 36 k-points, bands at 21 k-points): 17 s on 16 vCPUs (Intel Xeon)"}, {"method": "SCAN", "program": "VASP 6.6.1", "values": {"volume": 11.46, "a": 6.962, "b": 5.739, "c": 8.033}, "minus_measured": {"volume": 0.13, "a": 0.041, "b": 0.026, "c": 0.012}, "volume_above_measured_percent": 1.2}, {"method": "r²SCAN, at 300 K with vibrations", "program": "Our DFT code; the learned potential PET-OMAD; the learned potential PET-MAD; the learned potential PET-OMat", "structure_from": "r²SCAN", "calculation": "quasi-harmonic phonons", "values": {"volume": 11.73}, "details": {"volume": "and 11.60 without them"}, "minus_measured": {"volume": 0.4}, "vCPU_hours": 49, "longest_run": "Our DFT code, r²SCAN single point (112 atoms, 18 k-points): 4.1 min on 16 vCPUs (AMD EPYC)", "notes_on_the_results": {"notes": ["In DFT the crystal is stable at the wavevectors that were calculated, at the volume that it has at rest. But in the learned potentials PET-OMAD, PET-MAD and PET-OMat, which relax the structure in place of DFT, the crystal has modes that are very soft or change very steeply with strain in PET-OMAD, and has imaginary modes of 49i and 45i cm⁻¹ at rest or under a slight strain in PET-MAD and PET-OMat."]}}], "hybrid functionals": [{"method": "B3LYP", "program": "our DFT code", "values": {"volume": 12.09, "a": 7.235, "b": 5.805, "c": 8.059}, "minus_measured": {"volume": 0.76, "a": 0.314, "b": 0.092, "c": 0.038}, "volume_above_measured_percent": 6.7, "vCPU_hours": 0.6, "longest_run": "Our DFT code, B3LYP relaxation (28 atoms, 12 k-points, 8 steps): 61 s on 16 vCPUs (Intel Xeon)"}, {"method": "HSE06", "program": "our DFT code", "values": {"volume": 11.69, "a": 7.133, "b": 5.749, "c": 7.986}, "minus_measured": {"volume": 0.36, "a": 0.212, "b": 0.036, "c": -0.035}, "volume_above_measured_percent": 3.2, "vCPU_hours": 0.75, "longest_run": "Our DFT code, HSE06 single point with band energies (28 atoms, 16 k-points, bands at 2 k-points): 56 s on 16 vCPUs (Intel Xeon)"}, {"method": "HSE06+D3", "program": "our DFT code", "values": {"volume": 11.26, "a": 6.918, "b": 5.703, "c": 7.991}, "minus_measured": {"volume": -0.07, "a": -0.003, "b": -0.01, "c": -0.03}, "volume_above_measured_percent": -0.6, "vCPU_hours": 0.58, "longest_run": "Our DFT code, HSE06 single point with band energies (28 atoms, 24 k-points, bands at 2 k-points): 26 s on 16 vCPUs (AMD EPYC)"}, {"method": "HSEsol", "program": "our DFT code", "values": {"volume": 11.34, "a": 7.012, "b": 5.705, "c": 7.939}, "minus_measured": {"volume": 0.01, "a": 0.091, "b": -0.008, "c": -0.082}, "volume_above_measured_percent": 0.1, "vCPU_hours": 1.9, "longest_run": "Our DFT code, HSEsol relaxation (28 atoms, 12 k-points, 9 steps): 5.5 min on 16 vCPUs (Intel Xeon)"}, {"method": "PBE0", "program": "our DFT code", "values": {"volume": 11.68, "a": 7.121, "b": 5.747, "c": 7.99}, "minus_measured": {"volume": 0.35, "a": 0.2, "b": 0.034, "c": -0.031}, "volume_above_measured_percent": 3.1, "vCPU_hours": 0.59, "longest_run": "Our DFT code, PBE0 relaxation (28 atoms, 12 k-points, 7 steps): 42 s on 16 vCPUs (AMD EPYC)"}, {"method": "r²SCAN0", "program": "our DFT code", "values": {"volume": 11.42, "a": 7.044, "b": 5.706, "c": 7.953}, "minus_measured": {"volume": 0.09, "a": 0.123, "b": -0.007, "c": -0.068}, "volume_above_measured_percent": 0.8, "vCPU_hours": 0.71, "longest_run": "Our DFT code, r²SCAN0 relaxation (28 atoms, 12 k-points, 7 steps): 66 s on 16 vCPUs (Intel Xeon)"}, {"method": "r²SCANh", "program": "our DFT code", "values": {"volume": 11.53, "a": 7.039, "b": 5.729, "c": 8.006}, "minus_measured": {"volume": 0.2, "a": 0.118, "b": 0.016, "c": -0.015}, "volume_above_measured_percent": 1.8, "vCPU_hours": 0.35, "longest_run": "Our DFT code, r²SCAN single point with band energies (28 atoms, 36 k-points, bands at 56 k-points): 35 s on 4 vCPUs (Intel Xeon Platinum 8259CL)"}]}, "without_a_value": [{"methods": ["OFR2 in VASP"], "why": "Our set-up doesn't run it."}, {"methods": ["AFQMC on the volume, on r²SCAN in our DFT code"], "why": "Our set-up doesn't run it: Its cell has over 168 electrons to be walked, which is too many for the memory that a run is given here."}]}